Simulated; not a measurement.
{"formula": "TmTe", "space_group": "Fm-3m", "property": "cell", "units": {"volume": "Å³ per atom", "a": "Å"}, "notes": ["The measured volume is a single paper's, mostly at room temperature, and other papers' can differ from it by 1 or 2%.", "A calculated cell leaves out zero-point and thermal expansion, unless its method names them.", "The starting structure is a measured one from the Crystallography Open Database, with 2 atoms in the primitive cell.", "Our PAW files hold the 4f electrons of Tm in the core, as those of a trivalent ion, so its 4f moments and levels are left out unless a method treats that shell by name. The crystal may really hold Tm²⁺, and values for the trivalent ion would then be far off through no fault of the functionals.", "A method without structure_from relaxed the crystal itself. Its time sums all of its runs on this crystal, with any search of magnetic orders. A method with structure_from starts from that ground state, whose runs its time leaves out, and so does one with relaxed_again_from, which then relaxes the crystal by its own method. Runs on elements and free atoms, which many crystals share, are mostly left out too. Machines differ, so like runs' times can differ severalfold. K-points are counted before symmetry."], "measured": [{"quantity": "volume", "value": 31.82, "conditions": "at an unlisted temperature", "source": "Abdusalyamova et al., Journal of Alloys and Compounds 205, 107, 1994; COD 1539394"}, {"quantity": "a", "value": 6.338, "conditions": "at an unlisted temperature", "source": "Abdusalyamova et al., Journal of Alloys and Compounds 205, 107, 1994; COD 1539394"}], "calculated": {"the local density approximation": [], "GGAs": [], "GGAs with dispersion forces": [], "meta-GGAs": [], "hybrid functionals": []}, "without_a_value": [{"methods": ["HSE06 in VASP"], "why": "Our set-up doesn't run it."}, {"methods": ["r²SCAN in ABINIT"], "why": "Our set-up doesn't run it."}, {"methods": ["r²SCAN-L in VASP"], "why": "Our set-up doesn't run it."}], "notes_on_the_results": {"notes_on_several_methods": [{"methods": "all", "note": "This crystal's salt-forming anions can't take three electrons from each Tm, so it may really hold Tm²⁺, with another gap, volume and energy, or lie above a mixture that does."}]}}